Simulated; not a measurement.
{"formula": "MnNb2O6", "space_group": "Pbcn", "property": "magnetic order and moments", "units": {}, "notes": ["A real order can be non-collinear, or repeat over a longer distance than any of the few arrangements that are calculated.", "A calculated order is given here only by its sort, so an antiferromagnetic one may have another pattern than the measured one.", "The measured volume is a single paper's, mostly at room temperature, and other papers' can differ from it by 1 or 2%.", "The starting structure is a measured one from the Crystallography Open Database, with 36 atoms in the primitive cell.", "The ground states with a U are in r²SCAN+U (U = 1.7 eV on Mn) and PBE+U (U = 3.9 eV on Mn).", "Each ground state has the lowest of a few collinear magnetic orders, which needn't be the real crystal's.", "A method without structure_from relaxed the crystal itself. Its time sums all of its runs on this crystal, with any search of magnetic orders. A method with structure_from starts from that ground state, whose runs its time leaves out, and so does one with relaxed_again_from, which then relaxes the crystal by its own method. Runs on elements and free atoms, which many crystals share, are mostly left out too. Machines differ, so like runs' times can differ severalfold. K-points are counted before symmetry."], "caution": "Some of these results are doubtful; see the notes after them.", "measured": [{"quantity": "magnetic order", "value": "antiferromagnetic", "conditions": "with moments that alternate along zigzag chains, at low temperature", "source": "quoted by Hneda et al., Physical Review B, 2017"}], "calculated": {"the local density approximation": [{"method": "LDA, among collinear orders", "program": "dft", "values": {"magnetic order": "antiferromagnetic"}, "volume_above_measured_percent": -6.4, "vCPU_hours": 3.1, "longest_run": "LDA single point with band energies (36 atoms, 100 k-points, bands at 86 k-points, spin-polarised): 2.4 min on 16 vCPUs (Intel Xeon)"}], "GGAs": [{"method": "BLYP, among collinear orders", "program": "dft", "values": {"magnetic order": "antiferromagnetic"}, "volume_above_measured_percent": 4.9, "vCPU_hours": 2.7, "longest_run": "BLYP single point with band energies (36 atoms, 100 k-points, bands at 7 k-points, spin-polarised): 1.8 min on 16 vCPUs (Intel Xeon)"}, {"method": "PBE, among collinear orders", "program": "dft", "values": {"magnetic order": "antiferromagnetic"}, "volume_above_measured_percent": 1.5, "vCPU_hours": 4.0, "longest_run": "PBE single point with band energies (36 atoms, 100 k-points, bands at 48 k-points, spin-polarised): 4.3 min on 16 vCPUs (Intel Xeon)"}, {"method": "PBEsol, among collinear orders", "program": "dft", "values": {"magnetic order": "antiferromagnetic"}, "volume_above_measured_percent": -2.8, "vCPU_hours": 2.4, "longest_run": "PBEsol single point with band energies (36 atoms, 100 k-points, bands at 48 k-points, spin-polarised): 3.1 min on 16 vCPUs (Intel Xeon)"}, {"method": "revPBE, among collinear orders", "program": "dft", "values": {"magnetic order": "antiferromagnetic"}, "volume_above_measured_percent": 4.3, "vCPU_hours": 2.7, "longest_run": "revPBE single point (72 atoms, 12 k-points, spin-polarised, light settings): 2.2 min on 16 vCPUs (Intel Xeon)"}, {"method": "RPBE, among collinear orders", "program": "dft", "values": {"magnetic order": "antiferromagnetic"}, "volume_above_measured_percent": 5.3, "vCPU_hours": 2.6, "longest_run": "RPBE single point with band energies (36 atoms, 100 k-points, bands at 16 k-points, spin-polarised): 96 s on 16 vCPUs (Intel Xeon)"}], "GGAs with dispersion forces": [{"method": "PBE+D3, among collinear orders", "program": "dft", "caution": "Some of these results are doubtful; see the notes after them.", "values": {"magnetic order": "antiferromagnetic"}, "volume_above_measured_percent": -0.2, "vCPU_hours": 2.1, "longest_run": "PBE+D3 single point with band energies (36 atoms, 100 k-points, bands at 48 k-points, spin-polarised): 1.7 min on 16 vCPUs (Intel Xeon)"}, {"method": "revPBE+D3, among collinear orders", "program": "dft", "caution": "Some of these results are doubtful; see the notes after them.", "values": {"magnetic order": "antiferromagnetic"}, "volume_above_measured_percent": -0.2, "vCPU_hours": 2.9, "longest_run": "revPBE+D3 single point with band energies (36 atoms, 100 k-points, bands at 30 k-points, spin-polarised): 2.4 min on 16 vCPUs (Intel Xeon)"}], "meta-GGAs": [{"method": "r²SCAN+D3, among collinear orders", "program": "dft", "caution": "Some of these results are doubtful; see the notes after them.", "values": {"magnetic order": "antiferromagnetic"}, "volume_above_measured_percent": -1.0, "vCPU_hours": 2.8, "longest_run": "r²SCAN+D3 single point (72 atoms, 12 k-points, spin-polarised, light settings): 84 s on 16 vCPUs (Intel Xeon)"}, {"method": "r²SCAN+D4, among collinear orders", "program": "dft", "caution": "Some of these results are doubtful; see the notes after them.", "values": {"magnetic order": "antiferromagnetic"}, "volume_above_measured_percent": -1.1, "vCPU_hours": 2.4, "longest_run": "r²SCAN+D4 single point with band energies (36 atoms, 100 k-points, bands at 48 k-points, spin-polarised): 1.9 min on 16 vCPUs (AMD EPYC)"}, {"method": "r²SCAN+rVV10, among collinear orders", "program": "dft", "caution": "Some of these results are doubtful; see the notes after them.", "values": {"magnetic order": "antiferromagnetic"}, "volume_above_measured_percent": -1.5, "vCPU_hours": 3.0, "longest_run": "r²SCAN+rVV10 single point (36 atoms, 100 k-points, spin-polarised): 1.7 min on 16 vCPUs (Intel Xeon)"}, {"method": "r²SCAN, among collinear orders", "program": "dft", "caution": "Some of these results are doubtful; see the notes after them.", "values": {"magnetic order": "antiferromagnetic"}, "volume_above_measured_percent": -0.4, "vCPU_hours": 3.6, "longest_run": "r²SCAN single point (36 atoms, 100 k-points, spin-polarised): 3.3 min on 16 vCPUs (Intel Xeon)"}], "functionals with a Hubbard U": [{"method": "PBE+U, among collinear orders", "program": "dft", "values": {"magnetic order": "antiferromagnetic"}, "volume_above_measured_percent": 4.1, "vCPU_hours": 3.6, "longest_run": "PBE+U single point (36 atoms, 100 k-points, spin-polarised): 2.1 min on 16 vCPUs (Intel Xeon)"}, {"method": "r²SCAN+U, among collinear orders", "program": "dft", "values": {"magnetic order": "antiferromagnetic"}, "volume_above_measured_percent": 0.6, "vCPU_hours": 5.0, "longest_run": "r²SCAN+U single point with band energies (72 atoms, 48 k-points, bands at 26 k-points, spin-polarised): 6.3 min on 16 vCPUs (Intel Xeon)"}], "hybrid functionals": [{"method": "B3LYP, among a few collinear orders from r²SCAN's search", "program": "dft", "values": {"magnetic order": "antiferromagnetic"}, "volume_above_measured_percent": 3.0, "vCPU_hours": 16, "longest_run": "B3LYP relaxation (36 atoms, 18 k-points, spin-polarised, 6 steps): 14 min on 16 vCPUs (Intel Xeon)"}, {"method": "HSE06+D3, among a few collinear orders from r²SCAN's search", "program": "dft", "caution": "Some of these results are doubtful; see the notes after them.", "values": {"magnetic order": "antiferromagnetic"}, "volume_above_measured_percent": -2.2, "vCPU_hours": 19, "longest_run": "HSE06+D3 single point (36 atoms, 18 k-points, spin-polarised): 17 min on 16 vCPUs (Intel Xeon)"}, {"method": "HSE06, among a few collinear orders from r²SCAN's search", "program": "dft", "values": {"magnetic order": "antiferromagnetic"}, "volume_above_measured_percent": 0.2, "vCPU_hours": 12, "longest_run": "HSE06 single point (36 atoms, 18 k-points, spin-polarised): 9.2 min on 16 vCPUs (Intel Xeon)"}, {"method": "HSEsol, among a few collinear orders from r²SCAN's search", "program": "dft", "values": {"magnetic order": "antiferromagnetic"}, "volume_above_measured_percent": -2.4, "vCPU_hours": 35, "longest_run": "HSEsol relaxation (36 atoms, 18 k-points, spin-polarised, 7 steps): 46 min on 16 vCPUs (Intel Xeon)"}, {"method": "PBE0, among a few collinear orders from r²SCAN's search", "program": "dft", "values": {"magnetic order": "antiferromagnetic"}, "volume_above_measured_percent": 0.2, "vCPU_hours": 14, "longest_run": "PBE0 single point (36 atoms, 18 k-points, spin-polarised): 19 min on 16 vCPUs (Intel Xeon)"}, {"method": "r²SCAN0, among a few collinear orders from r²SCAN's search", "program": "dft", "qualified_as": {"magnetic order": "undecided"}, "values": {"magnetic order": "antiferromagnetic"}, "volume_above_measured_percent": -1.0, "vCPU_hours": 13, "longest_run": "r²SCAN0 relaxation (36 atoms, 18 k-points, spin-polarised, 6 steps): 11 min on 16 vCPUs (Intel Xeon)"}, {"method": "r²SCANh, among a few collinear orders from r²SCAN's search", "program": "dft", "values": {"magnetic order": "antiferromagnetic"}, "volume_above_measured_percent": -0.5, "vCPU_hours": 14, "longest_run": "r²SCANh single point (36 atoms, 18 k-points, spin-polarised): 8.1 min on 16 vCPUs (Intel Xeon)"}]}, "notes_on_the_results": {"notes_on_several_methods": [{"methods": ["PBE+D3, among collinear orders", "revPBE+D3, among collinear orders", "r²SCAN+D3, among collinear orders", "HSE06+D3, among a few collinear orders from r²SCAN's search"], "note": "D3's coefficients change steeply with this crystal's size, which may have given it a false cell, energy, modulus or magnetic order."}, {"methods": ["r²SCAN+D3, among collinear orders", "r²SCAN+D4, among collinear orders", "r²SCAN+rVV10, among collinear orders", "r²SCAN, among collinear orders"], "note": "The order that is lowest in the list has no final run to set against this one, so the pattern of the opposed spins is in doubt."}]}}